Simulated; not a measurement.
{"formula": "Tc", "space_group": "P6_3/mmc", "property": "sound and Debye temperature", "units": {"Debye temperature": "K"}, "notes": ["The starting structure is a measured one from the Crystallography Open Database, with 2 atoms in the primitive cell.", "A method without structure_from relaxed the crystal itself. Its time sums all of its runs on this crystal, with any search of magnetic orders. A method with structure_from starts from that ground state, whose runs its time leaves out, and so does one with relaxed_again_from, which then relaxes the crystal by its own method. Runs on elements and free atoms, which many crystals share, are mostly left out too. Machines differ, so like runs' times can differ severalfold. K-points are counted before symmetry."], "notes_on_several_methods": [{"methods": ["B3LYP, from the polycrystal's moduli", "PBE0, from the polycrystal's moduli", "r²SCAN0, from the polycrystal's moduli", "r²SCANh, from the polycrystal's moduli"], "note": "With unscreened exchange a metal's shear constants may be further off."}, {"methods": ["B3LYP, from the polycrystal's moduli", "HSEsol, from the polycrystal's moduli", "PBE0, from the polycrystal's moduli", "r²SCAN0, from the polycrystal's moduli", "r²SCANh, from the polycrystal's moduli"], "note": "Those differ slightly, which adds to the error of any difference between the runs, and can by itself fail a check."}], "caution": "Some of these results are doubtful; see the notes after them.", "measured": [{"quantity": "Debye temperature", "value": 454, "conditions": "in the low-temperature limit", "source": "quoted by KnowledgeDoor's Elements Handbook"}], "calculated": {"the local density approximation": [{"method": "LDA, from the elastic constants", "program": "our DFT code", "structure_from": "LDA", "calculation": "Christoffel's equation for sound", "values": {"Debye temperature": 505}, "minus_measured": {"Debye temperature": 51}, "vCPU_hours": 0.53, "longest_run": "Our DFT code, LDA relaxation in a fixed cell for the elastic constants (2 atoms, 17,100 k-points, 7 steps): 65 s on 16 vCPUs (Intel Xeon)"}], "GGAs": [{"method": "AM05, from the elastic constants", "program": "VASP 6.6.1", "structure_from": "AM05", "calculation": "Christoffel's equation for sound", "values": {"Debye temperature": 497}, "minus_measured": {"Debye temperature": 43}}, {"method": "BLYP, from the elastic constants", "program": "our DFT code", "structure_from": "BLYP", "calculation": "Christoffel's equation for sound", "values": {"Debye temperature": 446}, "minus_measured": {"Debye temperature": -8}, "vCPU_hours": 0.52, "longest_run": "Our DFT code, BLYP relaxation in a fixed cell for the elastic constants (2 atoms, 15,138 k-points, 10 steps): 67 s on 16 vCPUs (AMD EPYC)"}, {"method": "PBE, from the elastic constants", "program": "our DFT code", "structure_from": "PBE", "calculation": "Christoffel's equation for sound", "values": {"Debye temperature": 472}, "minus_measured": {"Debye temperature": 18}, "vCPU_hours": 0.49, "longest_run": "Our DFT code, PBE relaxation in a fixed cell for the elastic constants (2 atoms, 17,100 k-points, 7 steps): 64 s on 16 vCPUs (Intel Xeon)"}, {"method": "PBEsol, from the elastic constants", "program": "our DFT code", "structure_from": "PBEsol", "calculation": "Christoffel's equation for sound", "values": {"Debye temperature": 494}, "minus_measured": {"Debye temperature": 40}, "vCPU_hours": 0.36, "longest_run": "Our DFT code, PBEsol relaxation in a fixed cell for the elastic constants (2 atoms, 17,100 k-points, 8 steps): 42 s on 16 vCPUs (AMD EPYC)"}, {"method": "revPBE, from the elastic constants", "program": "our DFT code", "structure_from": "revPBE", "calculation": "Christoffel's equation for sound", "values": {"Debye temperature": 464}, "minus_measured": {"Debye temperature": 10}, "vCPU_hours": 0.63, "longest_run": "Our DFT code, revPBE relaxation in a fixed cell for the elastic constants (2 atoms, 15,979 k-points, 8 steps): 71 s on 16 vCPUs (AMD EPYC)"}, {"method": "RPBE, from the elastic constants", "program": "our DFT code", "structure_from": "RPBE", "calculation": "Christoffel's equation for sound", "values": {"Debye temperature": 461}, "minus_measured": {"Debye temperature": 7}, "vCPU_hours": 0.63, "longest_run": "Our DFT code, RPBE relaxation in a fixed cell for the elastic constants (2 atoms, 15,979 k-points, 8 steps): 84 s on 16 vCPUs (Intel Xeon)"}], "GGAs with dispersion forces": [{"method": "BEEF-vdW, from the elastic constants", "program": "VASP 6.6.1", "structure_from": "BEEF-vdW", "calculation": "Christoffel's equation for sound", "values": {"Debye temperature": 466}, "minus_measured": {"Debye temperature": 12}}, {"method": "optB86b-vdW, from the elastic constants", "program": "VASP 6.6.1", "structure_from": "optB86b-vdW", "calculation": "Christoffel's equation for sound", "values": {"Debye temperature": 486}, "minus_measured": {"Debye temperature": 32}}, {"method": "optB88-vdW, from the elastic constants", "program": "VASP 6.6.1", "structure_from": "optB88-vdW", "calculation": "Christoffel's equation for sound", "values": {"Debye temperature": 474}, "minus_measured": {"Debye temperature": 20}}, {"method": "PBE+D3, from the elastic constants", "program": "our DFT code", "structure_from": "PBE+D3", "calculation": "Christoffel's equation for sound", "values": {"Debye temperature": 494}, "minus_measured": {"Debye temperature": 40}, "vCPU_hours": 0.56, "longest_run": "Our DFT code, PBE+D3 relaxation in a fixed cell for the elastic constants (2 atoms, 17,100 k-points, 8 steps): 77 s on 16 vCPUs (AMD EPYC)"}, {"method": "rev-vdW-DF2, from the elastic constants", "program": "VASP 6.6.1", "structure_from": "rev-vdW-DF2", "calculation": "Christoffel's equation for sound", "values": {"Debye temperature": 485}, "minus_measured": {"Debye temperature": 31}}, {"method": "revPBE+D3, from the elastic constants", "program": "our DFT code", "structure_from": "revPBE+D3", "calculation": "Christoffel's equation for sound", "values": {"Debye temperature": 505}, "minus_measured": {"Debye temperature": 51}, "vCPU_hours": 0.46, "longest_run": "Our DFT code, revPBE+D3 relaxation in a fixed cell for the elastic constants (2 atoms, 17,100 k-points, 10 steps): 66 s on 16 vCPUs (AMD EPYC)"}, {"method": "rVV10, from the elastic constants", "program": "VASP 6.6.1", "structure_from": "rVV10", "calculation": "Christoffel's equation for sound", "values": {"Debye temperature": 466}, "minus_measured": {"Debye temperature": 12}}, {"method": "vdW-DF-cx, from the elastic constants", "program": "VASP 6.6.1", "structure_from": "vdW-DF-cx", "calculation": "Christoffel's equation for sound", "values": {"Debye temperature": 493}, "minus_measured": {"Debye temperature": 39}}, {"method": "vdW-DF2, from the elastic constants", "program": "VASP 6.6.1", "structure_from": "vdW-DF2", "calculation": "Christoffel's equation for sound", "values": {"Debye temperature": 441}, "minus_measured": {"Debye temperature": -13}}, {"method": "vdW-DF3-opt2, from the elastic constants", "program": "VASP 6.6.1", "structure_from": "vdW-DF3-opt2", "calculation": "Christoffel's equation for sound", "values": {"Debye temperature": 487}, "minus_measured": {"Debye temperature": 33}}], "meta-GGAs": [{"method": "MS2, from the elastic constants", "program": "VASP 6.6.1", "structure_from": "MS2", "calculation": "Christoffel's equation for sound", "values": {"Debye temperature": 472}, "minus_measured": {"Debye temperature": 18}}, {"method": "OFR2, from the elastic constants", "program": "VASP 6.6.1", "structure_from": "OFR2", "calculation": "Christoffel's equation for sound", "values": {"Debye temperature": 479}, "minus_measured": {"Debye temperature": 25}}, {"method": "revTPSS, from the elastic constants", "program": "VASP 6.6.1", "structure_from": "revTPSS", "calculation": "Christoffel's equation for sound", "values": {"Debye temperature": 495}, "minus_measured": {"Debye temperature": 41}}, {"method": "r²SCAN+D3, from the elastic constants", "program": "our DFT code", "structure_from": "r²SCAN+D3", "calculation": "Christoffel's equation for sound", "values": {"Debye temperature": 474}, "minus_measured": {"Debye temperature": 20}, "vCPU_hours": 0.8, "longest_run": "Our DFT code, r²SCAN+D3 relaxation in a fixed cell for the elastic constants (2 atoms, 17,100 k-points, 10 steps): 98 s on 16 vCPUs (AMD EPYC)"}, {"method": "r²SCAN+D4, from the elastic constants", "program": "our DFT code", "structure_from": "r²SCAN+D4", "calculation": "Christoffel's equation for sound", "values": {"Debye temperature": 470}, "minus_measured": {"Debye temperature": 16}, "vCPU_hours": 0.66, "longest_run": "Our DFT code, r²SCAN+D4 relaxation in a fixed cell for the elastic constants (2 atoms, 17,100 k-points, 9 steps): 77 s on 16 vCPUs (AMD EPYC)"}, {"method": "r²SCAN+rVV10, from the elastic constants", "program": "our DFT code", "structure_from": "r²SCAN+rVV10", "calculation": "Christoffel's equation for sound", "values": {"Debye temperature": 472}, "minus_measured": {"Debye temperature": 18}, "vCPU_hours": 1.3, "longest_run": "Our DFT code, r²SCAN+rVV10 relaxation in a fixed cell for the elastic constants (2 atoms, 17,100 k-points, 8 steps): 2.9 min on 16 vCPUs (Intel Xeon)"}, {"method": "r²SCAN, from the elastic constants", "program": "our DFT code", "structure_from": "r²SCAN", "calculation": "Christoffel's equation for sound", "values": {"Debye temperature": 464}, "minus_measured": {"Debye temperature": 10}, "vCPU_hours": 0.94, "longest_run": "Our DFT code, r²SCAN relaxation in a fixed cell for the elastic constants (2 atoms, 17,100 k-points, 10 steps): 2.0 min on 16 vCPUs (AMD EPYC)"}, {"method": "r²SCAN, from the elastic constants", "program": "VASP 6.6.1", "structure_from": "r²SCAN", "calculation": "Christoffel's equation for sound", "values": {"Debye temperature": 465}, "minus_measured": {"Debye temperature": 11}}, {"method": "SCAN, from the elastic constants", "program": "VASP 6.6.1", "structure_from": "SCAN", "calculation": "Christoffel's equation for sound", "values": {"Debye temperature": 463}, "minus_measured": {"Debye temperature": 9}}], "hybrid functionals": [{"method": "B3LYP, from the polycrystal's moduli", "program": "our DFT code", "structure_from": "B3LYP", "calculation": "small strains in a hybrid", "notes": ["Our DFT code strained the relaxed crystal in B3LYP. Its stresses are corrected for a coarse k-mesh by runs of r²SCAN."], "caution": "Some of these results are doubtful; see the notes after them.", "values": {"Debye temperature": 447}, "minus_measured": {"Debye temperature": -7}, "vCPU_hours": 8.9, "longest_run": "Our DFT code, B3LYP relaxation in a fixed cell for the elastic constants (2 atoms, 1,764 k-points, 5 steps): 11 min on 16 vCPUs (Intel Xeon)", "notes_on_the_results": {"notes": ["With 2,560 k-points on the coarse mesh in place of 1,764, the bulk and shear moduli are 307 and 116 GPa, and single strains' stiffnesses move by up to 4%."]}}, {"method": "HSE06+D3, from the polycrystal's moduli", "program": "our DFT code", "structure_from": "HSE06+D3", "calculation": "small strains in HSE06", "notes": ["Our DFT code strained the relaxed crystal in HSE06+D3. Its stresses are corrected for a coarse k-mesh by runs of r²SCAN+rVV10."], "caution": "Some of these results are doubtful; see the notes after them.", "values": {"Debye temperature": 485}, "minus_measured": {"Debye temperature": 31}, "vCPU_hours": 11, "longest_run": "Our DFT code, HSE06+D3 relaxation in a fixed cell for the elastic constants (2 atoms, 2,025 k-points, 8 steps): 12 min on 16 vCPUs (AMD EPYC)", "notes_on_the_results": {"notes": ["With 2,560 k-points on the coarse mesh in place of 2,025, the bulk and shear moduli are 369 and 145 GPa, and single strains' stiffnesses move by up to 2%."]}}, {"method": "HSE06, from the polycrystal's moduli", "program": "our DFT code", "structure_from": "HSE06", "calculation": "small strains in HSE06", "notes": ["Our DFT code strained the relaxed crystal in HSE06. Its stresses are corrected for a coarse k-mesh by runs of r²SCAN."], "caution": "Some of these results are doubtful; see the notes after them.", "values": {"Debye temperature": 466}, "minus_measured": {"Debye temperature": 12}, "vCPU_hours": 8.3, "longest_run": "Our DFT code, HSE06 relaxation in a fixed cell for the elastic constants (2 atoms, 1,764 k-points, 8 steps): 8.2 min on 16 vCPUs (AMD EPYC)", "notes_on_the_results": {"notes": ["With 2,560 k-points on the coarse mesh in place of 1,764, the bulk and shear moduli are 343 and 133 GPa, and single strains' stiffnesses move by up to 2%."]}}, {"method": "HSEsol, from the polycrystal's moduli", "program": "our DFT code", "structure_from": "HSEsol", "calculation": "small strains in a hybrid", "notes": ["Our DFT code strained the relaxed crystal in HSEsol. Its stresses are corrected for a coarse k-mesh by runs of r²SCAN."], "caution": "Some of these results are doubtful; see the notes after them.", "values": {"Debye temperature": 475}, "minus_measured": {"Debye temperature": 21}, "vCPU_hours": 12, "longest_run": "Our DFT code, HSEsol relaxation in a fixed cell for the elastic constants (2 atoms, 2,025 k-points, 10 steps): 20 min on 16 vCPUs (Intel Xeon)", "notes_on_the_results": {"notes": ["With 2,560 k-points on the coarse mesh in place of 2,025, the bulk and shear moduli are 361 and 139 GPa, and single strains' stiffnesses move by up to 2%."]}}, {"method": "PBE0, from the polycrystal's moduli", "program": "our DFT code", "structure_from": "PBE0", "calculation": "small strains in a hybrid", "notes": ["Our DFT code strained the relaxed crystal in PBE0. Its stresses are corrected for a coarse k-mesh by runs of r²SCAN."], "caution": "Some of these results are doubtful; see the notes after them.", "values": {"Debye temperature": 478}, "minus_measured": {"Debye temperature": 24}, "vCPU_hours": 6.6, "longest_run": "Our DFT code, PBE0 relaxation in a fixed cell for the elastic constants (2 atoms, 1,764 k-points, 6 steps): 5.4 min on 16 vCPUs (AMD EPYC)", "notes_on_the_results": {"notes": ["With 2,560 k-points on the coarse mesh in place of 1,764, the bulk and shear moduli are 347 and 141 GPa, and single strains' stiffnesses move by up to 3%."]}}, {"method": "r²SCAN0, from the polycrystal's moduli", "program": "our DFT code", "structure_from": "r²SCAN0", "calculation": "small strains in a hybrid", "notes": ["Our DFT code strained the relaxed crystal in r²SCAN0. Its stresses are corrected for a coarse k-mesh by runs of r²SCAN."], "caution": "Some of these results are doubtful; see the notes after them.", "values": {"Debye temperature": 471}, "minus_measured": {"Debye temperature": 17}, "vCPU_hours": 17, "longest_run": "Our DFT code, r²SCAN0 relaxation in a fixed cell for the elastic constants (2 atoms, 2,025 k-points, 8 steps): 27 min on 16 vCPUs (AMD EPYC)", "notes_on_the_results": {"notes": ["With 2,560 k-points on the coarse mesh in place of 2,025, the bulk and shear moduli are 361 and 141 GPa, and single strains' stiffnesses move by up to 9%."]}}, {"method": "r²SCANh, from the polycrystal's moduli", "program": "our DFT code", "structure_from": "r²SCANh", "calculation": "small strains in a hybrid", "notes": ["Our DFT code strained the relaxed crystal in r²SCANh. Its stresses are corrected for a coarse k-mesh by runs of r²SCAN."], "caution": "Some of these results are doubtful; see the notes after them.", "values": {"Debye temperature": 467}, "minus_measured": {"Debye temperature": 13}, "vCPU_hours": 8.5, "longest_run": "Our DFT code, r²SCANh relaxation in a fixed cell for the elastic constants (2 atoms, 1,764 k-points, 8 steps): 8.6 min on 16 vCPUs (AMD EPYC)", "notes_on_the_results": {"notes": ["With 2,560 k-points on the coarse mesh in place of 1,764, the bulk and shear moduli are 335 and 132 GPa, and single strains' stiffnesses move by up to 2%."]}}]}, "without_a_value": [{"methods": ["Christoffel's equation for sound, on LAK in VASP"], "why": "It ran, and gave no value of this that we count. Its report says: Stiffness: a strain of about 2% moves atoms by up to 0.07 Å, which gains up to 11 meV per atom, so the crystal is unstable or nearly so, and there are no reliable elastic constants."}], "notes_on_the_results": {"notes_on_several_methods": [{"methods": ["B3LYP, from the polycrystal's moduli", "HSE06+D3, from the polycrystal's moduli", "HSE06, from the polycrystal's moduli", "HSEsol, from the polycrystal's moduli", "PBE0, from the polycrystal's moduli", "r²SCAN0, from the polycrystal's moduli", "r²SCANh, from the polycrystal's moduli"], "note": "r²SCAN has next to no gap there, so that correction is rough."}]}}